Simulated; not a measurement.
{"formula": "OsO2", "space_group": "P4_2/mnm", "property": "cell", "units": {"volume": "Å³ per atom", "a": "Å", "c": "Å"}, "notes": ["The measured volume is a single paper's, mostly at room temperature, and other papers' can differ from it by 1 or 2%.", "A calculated cell leaves out zero-point and thermal expansion, unless its method names them.", "The starting structure is a measured one from the Crystallography Open Database, with 6 atoms in the primitive cell.", "Each ground state has the lowest of a few collinear magnetic orders, which needn't be the real crystal's.", "A method without structure_from relaxed the crystal itself. Its time sums all of its runs on this crystal, with any search of magnetic orders. A method with structure_from starts from that ground state, whose runs its time leaves out, and so does one with relaxed_again_from, which then relaxes the crystal by its own method. Runs on elements and free atoms, which many crystals share, are mostly left out too. Machines differ, so like runs' times can differ severalfold. K-points are counted before symmetry."], "measured": [{"quantity": "volume", "value": 10.75, "conditions": "at an unlisted temperature", "source": "Baur and Khan, Acta Crystallographica B, 1971; COD 9007542"}, {"quantity": "a", "value": 4.5, "conditions": "at an unlisted temperature", "source": "Baur and Khan, Acta Crystallographica B, 1971; COD 9007542"}, {"quantity": "c", "value": 3.184, "conditions": "at an unlisted temperature", "source": "Baur and Khan, Acta Crystallographica B, 1971; COD 9007542"}], "calculated": {"learned potentials": [{"method": "MACE-MPA-0 (a learned potential that was trained on PBE), at its own relaxed structure and not DFT's", "program": "UPET 0.3.1; MACE 0.3.16; ASE 3.30", "calculation": "a look by learned potentials", "values": {"volume": 10.87}, "minus_measured": {"volume": 0.12}, "vCPU_hours": 0.27, "longest_run": "The learned potentials MACE-MPA-0, PET-MAD, PET-OMat and PET-OMATPES, relaxation in each (8 atoms): 48 s on 4 vCPUs (AMD EPYC)", "time_is_shared_with": ["PET-MAD", "PET-OMATPES", "PET-OMat"]}, {"method": "PET-MAD (a learned potential that was trained on r²SCAN), at its own relaxed structure and not DFT's", "program": "UPET 0.3.1; MACE 0.3.16; ASE 3.30", "calculation": "a look by learned potentials", "values": {"volume": 10.63}, "minus_measured": {"volume": -0.12}, "vCPU_hours": 0.27, "longest_run": "The learned potentials MACE-MPA-0, PET-MAD, PET-OMat and PET-OMATPES, relaxation in each (8 atoms): 48 s on 4 vCPUs (AMD EPYC)", "time_is_shared_with": ["PET-OMATPES", "PET-OMat", "MACE-MPA-0"]}, {"method": "PET-OMat (a learned potential that was trained on PBE), at its own relaxed structure and not DFT's", "program": "UPET 0.3.1; MACE 0.3.16; ASE 3.30", "calculation": "a look by learned potentials", "values": {"volume": 10.95}, "minus_measured": {"volume": 0.2}, "vCPU_hours": 0.27, "longest_run": "The learned potentials MACE-MPA-0, PET-MAD, PET-OMat and PET-OMATPES, relaxation in each (8 atoms): 48 s on 4 vCPUs (AMD EPYC)", "time_is_shared_with": ["PET-MAD", "PET-OMATPES", "MACE-MPA-0"]}, {"method": "PET-OMATPES (a learned potential that was trained on r²SCAN), at its own relaxed structure and not DFT's", "program": "UPET 0.3.1; MACE 0.3.16; ASE 3.30", "calculation": "a look by learned potentials", "values": {"volume": 10.74}, "minus_measured": {"volume": -0.01}, "vCPU_hours": 0.27, "longest_run": "The learned potentials MACE-MPA-0, PET-MAD, PET-OMat and PET-OMATPES, relaxation in each (8 atoms): 48 s on 4 vCPUs (AMD EPYC)", "time_is_shared_with": ["PET-MAD", "PET-OMat", "MACE-MPA-0"]}], "the local density approximation": [{"method": "LDA", "program": "our DFT code", "values": {"volume": 10.3, "a": 4.419, "c": 3.164}, "minus_measured": {"volume": -0.45, "a": -0.081, "c": -0.02}, "volume_above_measured_percent": -4.2, "magnetic_order": "none", "vCPU_hours": 0.076, "longest_run": "Our DFT code, LDA single point (12 atoms, 160 k-points, spin-polarised, light settings): 7 s on 4 vCPUs (AMD EPYC)"}], "GGAs": [{"method": "AM05", "program": "VASP 6.6.1", "values": {"volume": 10.53, "a": 4.46, "c": 3.175}, "minus_measured": {"volume": -0.22, "a": -0.04, "c": -0.009}, "volume_above_measured_percent": -2.0, "magnetic_order": "none"}, {"method": "BLYP", "program": "our DFT code", "values": {"volume": 11.25, "a": 4.567, "c": 3.237}, "minus_measured": {"volume": 0.5, "a": 0.067, "c": 0.053}, "volume_above_measured_percent": 4.7, "magnetic_order": "none", "vCPU_hours": 0.081, "longest_run": "Our DFT code, BLYP single point (12 atoms, 160 k-points, spin-polarised, light settings): 8 s on 4 vCPUs (AMD EPYC)"}, {"method": "PBE", "program": "VASP 6.6.1", "values": {"volume": 10.89, "a": 4.511, "c": 3.211}, "minus_measured": {"volume": 0.14, "a": 0.011, "c": 0.027}, "volume_above_measured_percent": 1.4, "magnetic_order": "none"}, {"method": "PBE", "program": "our DFT code", "values": {"volume": 10.86, "a": 4.508, "c": 3.207}, "minus_measured": {"volume": 0.11, "a": 0.008, "c": 0.023}, "volume_above_measured_percent": 1.1, "magnetic_order": "none", "vCPU_hours": 0.077, "longest_run": "Our DFT code, PBE single point (12 atoms, 160 k-points, spin-polarised, light settings): 8 s on 4 vCPUs (AMD EPYC)"}, {"method": "PBEsol", "program": "our DFT code", "values": {"volume": 10.52, "a": 4.453, "c": 3.182}, "minus_measured": {"volume": -0.23, "a": -0.047, "c": -0.002}, "volume_above_measured_percent": -2.1, "magnetic_order": "none", "vCPU_hours": 0.078, "longest_run": "Our DFT code, PBEsol single point (12 atoms, 192 k-points, spin-polarised, light settings): 7 s on 4 vCPUs (AMD EPYC)"}, {"method": "PBEsol", "program": "VASP 6.6.1", "values": {"volume": 10.55, "a": 4.458, "c": 3.184}, "minus_measured": {"volume": -0.2, "a": -0.042, "c": 0.0}, "volume_above_measured_percent": -1.9, "magnetic_order": "none"}, {"method": "revPBE", "program": "our DFT code", "values": {"volume": 11.01, "a": 4.533, "c": 3.214}, "minus_measured": {"volume": 0.26, "a": 0.033, "c": 0.03}, "volume_above_measured_percent": 2.4, "magnetic_order": "none", "vCPU_hours": 0.08, "longest_run": "Our DFT code, revPBE single point (12 atoms, 160 k-points, spin-polarised, light settings): 8 s on 4 vCPUs (AMD EPYC)"}, {"method": "RPBE", "program": "our DFT code", "values": {"volume": 11.07, "a": 4.543, "c": 3.217}, "minus_measured": {"volume": 0.32, "a": 0.043, "c": 0.033}, "volume_above_measured_percent": 3.0, "magnetic_order": "none", "vCPU_hours": 0.083, "longest_run": "Our DFT code, RPBE single point (12 atoms, 160 k-points, spin-polarised, light settings): 9 s on 4 vCPUs (AMD EPYC)"}], "GGAs with dispersion forces": [{"method": "BEEF-vdW", "program": "VASP 6.6.1", "values": {"volume": 11.03, "a": 4.529, "c": 3.226}, "minus_measured": {"volume": 0.28, "a": 0.029, "c": 0.042}, "volume_above_measured_percent": 2.6, "magnetic_order": "none"}, {"method": "optB86b-vdW", "program": "VASP 6.6.1", "values": {"volume": 10.73, "a": 4.479, "c": 3.208}, "minus_measured": {"volume": -0.02, "a": -0.021, "c": 0.024}, "volume_above_measured_percent": -0.2, "magnetic_order": "none"}, {"method": "optB88-vdW", "program": "VASP 6.6.1", "values": {"volume": 10.86, "a": 4.499, "c": 3.22}, "minus_measured": {"volume": 0.11, "a": -0.001, "c": 0.036}, "volume_above_measured_percent": 1.1, "magnetic_order": "none"}, {"method": "PBE+D3", "program": "our DFT code", "values": {"volume": 10.73, "a": 4.485, "c": 3.2}, "minus_measured": {"volume": -0.02, "a": -0.015, "c": 0.016}, "volume_above_measured_percent": -0.2, "magnetic_order": "none", "vCPU_hours": 0.078, "longest_run": "Our DFT code, PBE+D3 relaxation (6 atoms, 588 k-points, 6 steps): 7 s on 4 vCPUs (AMD EPYC)"}, {"method": "rev-vdW-DF2", "program": "VASP 6.6.1", "values": {"volume": 10.74, "a": 4.481, "c": 3.209}, "minus_measured": {"volume": -0.01, "a": -0.019, "c": 0.025}, "volume_above_measured_percent": 0.0, "magnetic_order": "none"}, {"method": "revPBE+D3", "program": "our DFT code", "values": {"volume": 10.74, "a": 4.487, "c": 3.2}, "minus_measured": {"volume": -0.01, "a": -0.013, "c": 0.016}, "volume_above_measured_percent": -0.1, "magnetic_order": "none", "vCPU_hours": 0.081, "longest_run": "Our DFT code, revPBE+D3 single point (12 atoms, 160 k-points, spin-polarised, light settings): 8 s on 4 vCPUs (AMD EPYC)"}, {"method": "rVV10", "program": "VASP 6.6.1", "values": {"volume": 11.14, "a": 4.534, "c": 3.251}, "minus_measured": {"volume": 0.39, "a": 0.034, "c": 0.067}, "volume_above_measured_percent": 3.6, "magnetic_order": "none"}, {"method": "vdW-DF-cx", "program": "VASP 6.6.1", "values": {"volume": 10.62, "a": 4.463, "c": 3.2}, "minus_measured": {"volume": -0.13, "a": -0.037, "c": 0.016}, "volume_above_measured_percent": -1.1, "magnetic_order": "none"}, {"method": "vdW-DF2", "program": "VASP 6.6.1", "values": {"volume": 11.58, "a": 4.599, "c": 3.285}, "minus_measured": {"volume": 0.83, "a": 0.099, "c": 0.101}, "volume_above_measured_percent": 7.7, "magnetic_order": "none"}, {"method": "vdW-DF3-opt2", "program": "VASP 6.6.1", "values": {"volume": 10.71, "a": 4.476, "c": 3.207}, "minus_measured": {"volume": -0.04, "a": -0.024, "c": 0.023}, "volume_above_measured_percent": -0.3, "magnetic_order": "none"}], "meta-GGAs": [{"method": "LAK", "program": "VASP 6.6.1", "values": {"volume": 11.19, "a": 4.558, "c": 3.232}, "minus_measured": {"volume": 0.44, "a": 0.058, "c": 0.048}, "volume_above_measured_percent": 4.1, "magnetic_order": "antiferromagnetic"}, {"method": "MS2", "program": "VASP 6.6.1", "values": {"volume": 10.59, "a": 4.458, "c": 3.199}, "minus_measured": {"volume": -0.16, "a": -0.042, "c": 0.015}, "volume_above_measured_percent": -1.4, "magnetic_order": "none"}, {"method": "revTPSS", "program": "VASP 6.6.1", "values": {"volume": 10.72, "a": 4.475, "c": 3.211}, "minus_measured": {"volume": -0.03, "a": -0.025, "c": 0.027}, "volume_above_measured_percent": -0.3, "magnetic_order": "none"}, {"method": "r²SCAN", "program": "our DFT code", "values": {"volume": 10.62, "a": 4.466, "c": 3.193}, "minus_measured": {"volume": -0.13, "a": -0.034, "c": 0.009}, "volume_above_measured_percent": -1.2, "magnetic_order": "none", "vCPU_hours": 0.2, "longest_run": "Our DFT code, r²SCAN single point with band energies (6 atoms, 686 k-points, bands at 312 k-points): 16 s on 4 vCPUs (Intel Xeon Platinum 8259CL)"}, {"method": "r²SCAN", "program": "VASP 6.6.1", "notes": ["The ground state's runs didn't search the filling of the open d or f shell, so a state of lower energy, perhaps with a gap, may have been missed."], "values": {"volume": 10.7, "a": 4.484, "c": 3.195}, "minus_measured": {"volume": -0.05, "a": -0.016, "c": 0.011}, "volume_above_measured_percent": -0.4, "magnetic_order": "antiferromagnetic"}, {"method": "r²SCAN+D3", "program": "our DFT code", "values": {"volume": 10.56, "a": 4.457, "c": 3.19}, "minus_measured": {"volume": -0.19, "a": -0.043, "c": 0.006}, "volume_above_measured_percent": -1.7, "magnetic_order": "none", "vCPU_hours": 0.17, "longest_run": "Our DFT code, r²SCAN+D3 single point (12 atoms, 192 k-points, spin-polarised, light settings): 11 s on 4 vCPUs (AMD EPYC)"}, {"method": "r²SCAN+D4", "program": "our DFT code", "values": {"volume": 10.57, "a": 4.458, "c": 3.191}, "minus_measured": {"volume": -0.18, "a": -0.042, "c": 0.007}, "volume_above_measured_percent": -1.6, "magnetic_order": "none", "vCPU_hours": 0.19, "longest_run": "Our DFT code, r²SCAN+D4 single point (12 atoms, 160 k-points, spin-polarised, light settings): 11 s on 4 vCPUs (AMD EPYC)"}, {"method": "r²SCAN+rVV10", "program": "our DFT code", "values": {"volume": 10.54, "a": 4.452, "c": 3.192}, "minus_measured": {"volume": -0.21, "a": -0.048, "c": 0.008}, "volume_above_measured_percent": -1.9, "magnetic_order": "none", "vCPU_hours": 0.24, "longest_run": "Our DFT code, r²SCAN+rVV10 single point (12 atoms, 192 k-points, spin-polarised, light settings): 13 s on 16 vCPUs (Intel Xeon)"}, {"method": "SCAN", "program": "VASP 6.6.1", "notes": ["The ground state's runs didn't search the filling of the open d or f shell, so a state of lower energy, perhaps with a gap, may have been missed."], "values": {"volume": 10.6, "a": 4.468, "c": 3.186}, "minus_measured": {"volume": -0.15, "a": -0.032, "c": 0.002}, "volume_above_measured_percent": -1.4, "magnetic_order": "antiferromagnetic, undecided"}], "hybrid functionals": [{"method": "B3LYP", "program": "our DFT code", "values": {"volume": 11.05, "a": 4.551, "c": 3.201}, "minus_measured": {"volume": 0.3, "a": 0.051, "c": 0.017}, "volume_above_measured_percent": 2.8, "magnetic_order": "antiferromagnetic", "vCPU_hours": 8.7, "longest_run": "Our DFT code, B3LYP single point with band energies (6 atoms, 250 k-points, bands at 17 k-points, spin-polarised): 4.1 min on 16 vCPUs (Intel Xeon)"}, {"method": "HSE06", "program": "our DFT code", "values": {"volume": 10.71, "a": 4.501, "c": 3.171}, "minus_measured": {"volume": -0.04, "a": 0.001, "c": -0.013}, "volume_above_measured_percent": -0.4, "magnetic_order": "antiferromagnetic", "vCPU_hours": 3.5, "longest_run": "Our DFT code, HSE06 single point (6 atoms, 250 k-points, spin-polarised): 3.4 min on 16 vCPUs (Intel Xeon)"}, {"method": "HSE06", "program": "VASP 6.6.1", "values": {"volume": 10.71, "a": 4.502, "c": 3.171}, "minus_measured": {"volume": -0.04, "a": 0.002, "c": -0.013}, "volume_above_measured_percent": -0.3, "magnetic_order": "antiferromagnetic"}, {"method": "HSE06+D3", "program": "our DFT code", "values": {"volume": 10.56, "a": 4.476, "c": 3.162}, "minus_measured": {"volume": -0.19, "a": -0.024, "c": -0.022}, "volume_above_measured_percent": -1.7, "magnetic_order": "antiferromagnetic", "vCPU_hours": 2.9, "longest_run": "Our DFT code, HSE06+D3 relaxation (6 atoms, 250 k-points, spin-polarised, 4 steps): 2.2 min on 16 vCPUs (AMD EPYC)"}, {"method": "HSEsol", "program": "our DFT code", "values": {"volume": 10.49, "a": 4.466, "c": 3.155}, "minus_measured": {"volume": -0.26, "a": -0.034, "c": -0.029}, "volume_above_measured_percent": -2.4, "magnetic_order": "antiferromagnetic", "vCPU_hours": 4.0, "longest_run": "Our DFT code, HSEsol single point (6 atoms, 250 k-points, spin-polarised): 2.9 min on 16 vCPUs (Intel Xeon)"}, {"method": "PBE0", "program": "our DFT code", "values": {"volume": 10.72, "a": 4.502, "c": 3.173}, "minus_measured": {"volume": -0.03, "a": 0.002, "c": -0.011}, "volume_above_measured_percent": -0.3, "magnetic_order": "antiferromagnetic", "vCPU_hours": 4.6, "longest_run": "Our DFT code, PBE0 relaxation (6 atoms, 250 k-points, spin-polarised, 5 steps): 4.9 min on 16 vCPUs (AMD EPYC)"}, {"method": "r²SCAN0", "program": "our DFT code", "values": {"volume": 10.63, "a": 4.484, "c": 3.173}, "minus_measured": {"volume": -0.12, "a": -0.016, "c": -0.011}, "volume_above_measured_percent": -1.0, "magnetic_order": "antiferromagnetic", "vCPU_hours": 3.7, "longest_run": "Our DFT code, r²SCAN0 single point (6 atoms, 250 k-points, spin-polarised): 3.5 min on 16 vCPUs (Intel Xeon)"}, {"method": "r²SCANh", "program": "our DFT code", "values": {"volume": 10.72, "a": 4.495, "c": 3.184}, "minus_measured": {"volume": -0.03, "a": -0.005, "c": 0.0}, "volume_above_measured_percent": -0.2, "magnetic_order": "antiferromagnetic", "vCPU_hours": 6.9, "longest_run": "Our DFT code, r²SCANh relaxation (6 atoms, 250 k-points, spin-polarised, 4 steps): 3.3 min on 16 vCPUs (Intel Xeon)"}]}, "without_a_value": [{"methods": ["r²SCAN in ABINIT"]}, {"methods": ["r²SCAN-L in VASP"], "why": "Our set-up doesn't run it."}, {"methods": ["OFR2 in VASP"], "why": "Our set-up doesn't run it."}]}